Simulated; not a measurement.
{"formula": "ThOSe", "space_group": "P4/nmm", "property": "cell", "units": {"volume": "Å³ per atom", "a": "Å", "c": "Å"}, "notes": ["The measured volume is a single paper's, mostly at room temperature, and other papers' can differ from it by 1 or 2%.", "A calculated cell leaves out zero-point and thermal expansion, unless its method names them.", "The starting structure is a measured one from the Crystallography Open Database, with 6 atoms in the primitive cell.", "A method without structure_from relaxed the crystal itself. Its time sums all of its runs on this crystal, with any search of magnetic orders. A method with structure_from starts from that ground state, whose runs its time leaves out, and so does one with relaxed_again_from, which then relaxes the crystal by its own method. Runs on elements and free atoms, which many crystals share, are mostly left out too. Machines differ, so like runs' times can differ severalfold. K-points are counted before symmetry."], "measured": [{"quantity": "volume", "value": 18.89, "conditions": "at 100 K", "source": "Koscielski et al., Inorganic Chemistry, 2012; COD 4329800"}, {"quantity": "a", "value": 4.018, "conditions": "at 100 K", "source": "Koscielski et al., Inorganic Chemistry, 2012; COD 4329800"}, {"quantity": "c", "value": 7.02, "conditions": "at 100 K", "source": "Koscielski et al., Inorganic Chemistry, 2012; COD 4329800"}], "calculated": {"the local density approximation": [{"method": "LDA", "program": "our DFT code", "values": {"volume": 18.25, "a": 3.975, "c": 6.929}, "minus_measured": {"volume": -0.64, "a": -0.043, "c": -0.091}, "volume_above_measured_percent": -3.4, "vCPU_hours": 0.041, "longest_run": "Our DFT code, LDA single point with band energies (6 atoms, 192 k-points, bands at 121 k-points): 8 s on 4 vCPUs (Intel Xeon)"}], "GGAs": [{"method": "AM05", "program": "VASP 6.6.1", "values": {"volume": 18.65, "a": 3.997, "c": 7.004}, "minus_measured": {"volume": -0.24, "a": -0.021, "c": -0.016}, "volume_above_measured_percent": -1.3}, {"method": "BLYP", "program": "our DFT code", "values": {"volume": 20.29, "a": 4.092, "c": 7.27}, "minus_measured": {"volume": 1.4, "a": 0.074, "c": 0.25}, "volume_above_measured_percent": 7.4, "vCPU_hours": 0.03, "longest_run": "Our DFT code, BLYP relaxation (6 atoms, 72 k-points, 7 steps): 8 s on 4 vCPUs (AMD EPYC)"}, {"method": "PBE", "program": "VASP 6.6.1", "values": {"volume": 19.35, "a": 4.041, "c": 7.111}, "minus_measured": {"volume": 0.46, "a": 0.023, "c": 0.091}, "volume_above_measured_percent": 2.4}, {"method": "PBE", "program": "our DFT code", "values": {"volume": 19.31, "a": 4.038, "c": 7.104}, "minus_measured": {"volume": 0.42, "a": 0.02, "c": 0.084}, "volume_above_measured_percent": 2.2, "vCPU_hours": 0.04, "longest_run": "Our DFT code, PBE single point with band energies (6 atoms, 192 k-points, bands at 123 k-points): 8 s on 4 vCPUs (AMD EPYC)"}, {"method": "PBEsol", "program": "our DFT code", "values": {"volume": 18.6, "a": 3.996, "c": 6.988}, "minus_measured": {"volume": -0.29, "a": -0.022, "c": -0.032}, "volume_above_measured_percent": -1.5, "vCPU_hours": 0.04, "longest_run": "Our DFT code, PBEsol single point with band energies (6 atoms, 192 k-points, bands at 123 k-points): 8 s on 4 vCPUs (Intel Xeon)"}, {"method": "PBEsol", "program": "VASP 6.6.1", "values": {"volume": 18.64, "a": 4, "c": 6.993}, "minus_measured": {"volume": -0.25, "a": -0.018, "c": -0.027}, "volume_above_measured_percent": -1.3}, {"method": "revPBE", "program": "our DFT code", "values": {"volume": 19.6, "a": 4.054, "c": 7.156}, "minus_measured": {"volume": 0.71, "a": 0.036, "c": 0.136}, "volume_above_measured_percent": 3.8, "vCPU_hours": 0.046, "longest_run": "Our DFT code, revPBE relaxation (6 atoms, 150 k-points, 6 steps): 9 s on 4 vCPUs (Intel Xeon)"}, {"method": "RPBE", "program": "our DFT code", "values": {"volume": 19.72, "a": 4.06, "c": 7.177}, "minus_measured": {"volume": 0.83, "a": 0.042, "c": 0.157}, "volume_above_measured_percent": 4.4, "vCPU_hours": 0.041, "longest_run": "Our DFT code, RPBE relaxation (6 atoms, 150 k-points, 6 steps): 8 s on 4 vCPUs (Intel Xeon)"}], "GGAs with dispersion forces": [{"method": "BEEF-vdW", "program": "VASP 6.6.1", "values": {"volume": 19.6, "a": 4.054, "c": 7.153}, "minus_measured": {"volume": 0.71, "a": 0.036, "c": 0.133}, "volume_above_measured_percent": 3.7}, {"method": "optB86b-vdW", "program": "VASP 6.6.1", "values": {"volume": 19.04, "a": 4.025, "c": 7.051}, "minus_measured": {"volume": 0.15, "a": 0.007, "c": 0.031}, "volume_above_measured_percent": 0.8}, {"method": "optB88-vdW", "program": "VASP 6.6.1", "values": {"volume": 19.35, "a": 4.044, "c": 7.099}, "minus_measured": {"volume": 0.46, "a": 0.026, "c": 0.079}, "volume_above_measured_percent": 2.5}, {"method": "rev-vdW-DF2", "program": "VASP 6.6.1", "values": {"volume": 19.07, "a": 4.027, "c": 7.055}, "minus_measured": {"volume": 0.18, "a": 0.009, "c": 0.035}, "volume_above_measured_percent": 1.0}, {"method": "rVV10", "program": "VASP 6.6.1", "values": {"volume": 19.88, "a": 4.077, "c": 7.177}, "minus_measured": {"volume": 0.99, "a": 0.059, "c": 0.157}, "volume_above_measured_percent": 5.3}, {"method": "vdW-DF-cx", "program": "VASP 6.6.1", "values": {"volume": 18.8, "a": 4.011, "c": 7.011}, "minus_measured": {"volume": -0.09, "a": -0.007, "c": -0.009}, "volume_above_measured_percent": -0.5}, {"method": "vdW-DF2", "program": "VASP 6.6.1", "values": {"volume": 20.84, "a": 4.131, "c": 7.328}, "minus_measured": {"volume": 1.95, "a": 0.113, "c": 0.308}, "volume_above_measured_percent": 10.3}, {"method": "vdW-DF3-opt2", "program": "VASP 6.6.1", "values": {"volume": 18.99, "a": 4.023, "c": 7.042}, "minus_measured": {"volume": 0.1, "a": 0.005, "c": 0.022}, "volume_above_measured_percent": 0.6}], "meta-GGAs": [{"method": "LAK", "program": "VASP 6.6.1", "values": {"volume": 19.95, "a": 4.074, "c": 7.21}, "minus_measured": {"volume": 1.06, "a": 0.056, "c": 0.19}, "volume_above_measured_percent": 5.6}, {"method": "MS2", "program": "VASP 6.6.1", "values": {"volume": 18.81, "a": 4.012, "c": 7.013}, "minus_measured": {"volume": -0.08, "a": -0.006, "c": -0.007}, "volume_above_measured_percent": -0.4}, {"method": "revTPSS", "program": "VASP 6.6.1", "values": {"volume": 19.03, "a": 4.028, "c": 7.036}, "minus_measured": {"volume": 0.14, "a": 0.01, "c": 0.016}, "volume_above_measured_percent": 0.7}, {"method": "r²SCAN", "program": "our DFT code", "values": {"volume": 19.22, "a": 4.038, "c": 7.071}, "minus_measured": {"volume": 0.33, "a": 0.02, "c": 0.051}, "volume_above_measured_percent": 1.8, "vCPU_hours": 0.051, "longest_run": "Our DFT code, r²SCAN single point (6 atoms, 384 k-points): 10 s on 4 vCPUs (AMD EPYC)"}, {"method": "r²SCAN", "program": "VASP 6.6.1", "values": {"volume": 19.24, "a": 4.039, "c": 7.076}, "minus_measured": {"volume": 0.35, "a": 0.021, "c": 0.056}, "volume_above_measured_percent": 1.8}, {"method": "r²SCAN+D4", "program": "our DFT code", "values": {"volume": 19.05, "a": 4.03, "c": 7.039}, "minus_measured": {"volume": 0.16, "a": 0.012, "c": 0.019}, "volume_above_measured_percent": 0.9, "vCPU_hours": 0.034, "longest_run": "Our DFT code, r²SCAN+D4 single point (6 atoms, 384 k-points): 8 s on 4 vCPUs (Intel Xeon)"}, {"method": "r²SCAN+rVV10", "program": "our DFT code", "values": {"volume": 19.02, "a": 4.028, "c": 7.031}, "minus_measured": {"volume": 0.13, "a": 0.01, "c": 0.011}, "volume_above_measured_percent": 0.7, "vCPU_hours": 0.043, "longest_run": "Our DFT code, r²SCAN+rVV10 relaxation (6 atoms, 72 k-points, 7 steps): 9 s on 4 vCPUs (Intel Xeon)"}, {"method": "SCAN", "program": "VASP 6.6.1", "values": {"volume": 19.11, "a": 4.031, "c": 7.056}, "minus_measured": {"volume": 0.22, "a": 0.013, "c": 0.036}, "volume_above_measured_percent": 1.2}], "hybrid functionals": [{"method": "B3LYP", "program": "our DFT code", "values": {"volume": 19.8, "a": 4.066, "c": 7.185}, "minus_measured": {"volume": 0.91, "a": 0.048, "c": 0.165}, "volume_above_measured_percent": 4.8, "vCPU_hours": 0.2, "longest_run": "Our DFT code, B3LYP relaxation (6 atoms, 75 k-points, 6 steps): 22 s on 16 vCPUs (AMD EPYC)"}, {"method": "HSE06", "program": "our DFT code", "values": {"volume": 18.96, "a": 4.016, "c": 7.052}, "minus_measured": {"volume": 0.07, "a": -0.002, "c": 0.032}, "volume_above_measured_percent": 0.4, "vCPU_hours": 0.31, "longest_run": "Our DFT code, HSE06 relaxation (6 atoms, 75 k-points, 5 steps): 31 s on 16 vCPUs (Intel Xeon)"}, {"method": "HSE06", "program": "VASP 6.6.1", "values": {"volume": 18.97, "a": 4.021, "c": 7.042}, "minus_measured": {"volume": 0.08, "a": 0.003, "c": 0.022}, "volume_above_measured_percent": 0.5}, {"method": "HSE06+D3", "program": "our DFT code", "values": {"volume": 18.33, "a": 3.98, "c": 6.942}, "minus_measured": {"volume": -0.56, "a": -0.038, "c": -0.078}, "volume_above_measured_percent": -3.0, "vCPU_hours": 0.22, "longest_run": "Our DFT code, HSE06+D3 relaxation (6 atoms, 75 k-points, 6 steps): 24 s on 16 vCPUs (AMD EPYC)"}, {"method": "HSEsol", "program": "our DFT code", "values": {"volume": 18.54, "a": 3.992, "c": 6.978}, "minus_measured": {"volume": -0.35, "a": -0.026, "c": -0.042}, "volume_above_measured_percent": -1.9, "vCPU_hours": 0.41, "longest_run": "Our DFT code, HSEsol relaxation (6 atoms, 75 k-points, 6 steps): 61 s on 16 vCPUs (AMD EPYC)"}, {"method": "PBE0", "program": "our DFT code", "values": {"volume": 18.98, "a": 4.018, "c": 7.055}, "minus_measured": {"volume": 0.09, "a": 0.0, "c": 0.035}, "volume_above_measured_percent": 0.5, "vCPU_hours": 0.27, "longest_run": "Our DFT code, PBE0 single point (6 atoms, 128 k-points): 29 s on 16 vCPUs (Intel Xeon)"}, {"method": "r²SCAN0", "program": "our DFT code", "values": {"volume": 19.01, "a": 4.024, "c": 7.043}, "minus_measured": {"volume": 0.12, "a": 0.006, "c": 0.023}, "volume_above_measured_percent": 0.6, "vCPU_hours": 0.29, "longest_run": "Our DFT code, r²SCAN0 single point (6 atoms, 128 k-points): 32 s on 16 vCPUs (Intel Xeon)"}, {"method": "r²SCANh", "program": "our DFT code", "values": {"volume": 19.13, "a": 4.032, "c": 7.061}, "minus_measured": {"volume": 0.24, "a": 0.014, "c": 0.041}, "volume_above_measured_percent": 1.3, "vCPU_hours": 0.24, "longest_run": "Our DFT code, r²SCANh relaxation (6 atoms, 75 k-points, 5 steps): 28 s on 16 vCPUs (Intel Xeon)"}]}, "without_a_value": [{"methods": ["revPBE+D3 in our DFT code"]}, {"methods": ["r²SCAN+D3 in our DFT code"]}, {"methods": ["r²SCAN in ABINIT"]}, {"methods": ["PBE+D3 in our DFT code"]}, {"methods": ["r²SCAN-L in VASP"], "why": "Our set-up doesn't run it."}, {"methods": ["OFR2 in VASP"], "why": "Our set-up doesn't run it."}]}